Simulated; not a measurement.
{"formula": "Fe2(SeO3)3", "space_group": "P6_3/m", "property": "cell", "units": {"volume": "Å³ per atom", "a": "Å", "c": "Å"}, "notes": ["The measured volume is a single paper's, mostly at room temperature, and other papers' can differ from it by 1 or 2%.", "A calculated cell leaves out zero-point and thermal expansion, unless its method names them.", "The starting structure is a measured one from the Crystallography Open Database, with 28 atoms in the primitive cell.", "The ground states with a U are in r²SCAN+U (U = 2.5 eV on Fe) and PBE+U (U = 3.5 eV on Fe).", "Each ground state has the lowest of a few collinear magnetic orders, which needn't be the real crystal's.", "A method without structure_from relaxed the crystal itself. Its time sums all of its runs on this crystal, with any search of magnetic orders. A method with structure_from starts from that ground state, whose runs its time leaves out, and so does one with relaxed_again_from, which then relaxes the crystal by its own method. Runs on elements and free atoms, which many crystals share, are mostly left out too. Machines differ, so like runs' times can differ severalfold. K-points are counted before symmetry."], "caution": "Some of these results are doubtful; see the notes after them.", "measured": [{"quantity": "volume", "value": 14.04, "conditions": "at an unlisted temperature", "source": "Kovrugin et al., The Journal of Physical Chemistry C, 2016; COD 1542288"}, {"quantity": "a", "value": 7.872, "conditions": "at an unlisted temperature", "source": "Kovrugin et al., The Journal of Physical Chemistry C, 2016; COD 1542288"}, {"quantity": "c", "value": 7.326, "conditions": "at an unlisted temperature", "source": "Kovrugin et al., The Journal of Physical Chemistry C, 2016; COD 1542288"}], "calculated": {"learned potentials": [{"method": "PET-OMATPES (a learned potential that was trained on r²SCAN), at its own relaxed structure and not DFT's", "program": "UPET 0.3.1; MACE 0.3.16; ASE 3.30", "calculation": "a look by learned potentials", "values": {"volume": 14.11}, "minus_measured": {"volume": 0.07}, "vCPU_hours": 0.81, "longest_run": "The learned potentials MACE-MPA-0, PET-MAD, PET-OMat and PET-OMATPES, relaxation in each (92 atoms): 2.4 min on 4 vCPUs (Intel Xeon)"}], "the local density approximation": [{"method": "LDA", "program": "our DFT code", "notes": ["The ground state's runs didn't search the filling of the open d or f shell, so a state of lower energy, perhaps with a gap, may have been missed."], "values": {"volume": 12.27, "a": 7.546, "c": 6.968}, "minus_measured": {"volume": -1.77, "a": -0.326, "c": -0.358}, "volume_above_measured_percent": -12.6, "magnetic_order": "ferromagnetic", "vCPU_hours": 16, "longest_run": "Our DFT code, LDA single point, with its SCF unconverged (56 atoms, 48 k-points, spin-polarised, light settings): 80 min on 4 vCPUs (Intel Xeon)"}], "GGAs": [{"method": "AM05", "program": "VASP 6.6.1", "values": {"volume": 14.83, "a": 8.054, "c": 7.391}, "minus_measured": {"volume": 0.79, "a": 0.182, "c": 0.065}, "volume_above_measured_percent": 5.6, "magnetic_order": "antiferromagnetic"}, {"method": "BLYP", "program": "our DFT code", "values": {"volume": 16.28, "a": 8.322, "c": 7.601}, "minus_measured": {"volume": 2.24, "a": 0.45, "c": 0.275}, "volume_above_measured_percent": 16.0, "magnetic_order": "antiferromagnetic", "vCPU_hours": 2.0, "longest_run": "Our DFT code, BLYP single point (28 atoms, 36 k-points, spin-polarised, light settings): 59 s on 4 vCPUs (Intel Xeon)"}, {"method": "PBE", "program": "VASP 6.6.1", "values": {"volume": 15.41, "a": 8.154, "c": 7.493}, "minus_measured": {"volume": 1.37, "a": 0.282, "c": 0.167}, "volume_above_measured_percent": 9.7, "magnetic_order": "antiferromagnetic"}, {"method": "PBE", "program": "our DFT code", "values": {"volume": 15.36, "a": 8.145, "c": 7.487}, "minus_measured": {"volume": 1.32, "a": 0.273, "c": 0.161}, "volume_above_measured_percent": 9.4, "magnetic_order": "antiferromagnetic", "vCPU_hours": 2.0, "longest_run": "Our DFT code, PBE single point (28 atoms, 36 k-points, spin-polarised, light settings): 66 s on 4 vCPUs (Intel Xeon)"}, {"method": "PBEsol", "program": "our DFT code", "values": {"volume": 14.2, "a": 7.913, "c": 7.331}, "minus_measured": {"volume": 0.16, "a": 0.041, "c": 0.005}, "volume_above_measured_percent": 1.1, "magnetic_order": "antiferromagnetic", "vCPU_hours": 1.8, "longest_run": "Our DFT code, PBEsol single point (56 atoms, 32 k-points, spin-polarised, light settings): 36 s on 16 vCPUs (AMD EPYC)"}, {"method": "PBEsol", "program": "VASP 6.6.1", "values": {"volume": 14.23, "a": 7.918, "c": 7.336}, "minus_measured": {"volume": 0.19, "a": 0.046, "c": 0.01}, "volume_above_measured_percent": 1.3, "magnetic_order": "antiferromagnetic, undecided"}, {"method": "revPBE", "program": "our DFT code", "values": {"volume": 16.37, "a": 8.347, "c": 7.598}, "minus_measured": {"volume": 2.33, "a": 0.475, "c": 0.272}, "volume_above_measured_percent": 16.6, "magnetic_order": "antiferromagnetic", "vCPU_hours": 2.4, "longest_run": "Our DFT code, revPBE single point (28 atoms, 36 k-points, spin-polarised, light settings): 74 s on 4 vCPUs (Intel Xeon)"}, {"method": "RPBE", "program": "our DFT code", "values": {"volume": 16.58, "a": 8.383, "c": 7.629}, "minus_measured": {"volume": 2.54, "a": 0.511, "c": 0.303}, "volume_above_measured_percent": 18.1, "magnetic_order": "antiferromagnetic", "vCPU_hours": 2.0, "longest_run": "Our DFT code, RPBE single point (28 atoms, 36 k-points, spin-polarised, light settings): 63 s on 4 vCPUs (Intel Xeon)"}], "GGAs with dispersion forces": [{"method": "BEEF-vdW", "program": "VASP 6.6.1", "values": {"volume": 15.46, "a": 8.139, "c": 7.548}, "minus_measured": {"volume": 1.42, "a": 0.267, "c": 0.222}, "volume_above_measured_percent": 10.1, "magnetic_order": "antiferromagnetic"}, {"method": "optB86b-vdW", "program": "VASP 6.6.1", "values": {"volume": 14.05, "a": 7.85, "c": 7.373}, "minus_measured": {"volume": 0.01, "a": -0.022, "c": 0.047}, "volume_above_measured_percent": 0.1, "magnetic_order": "antiferromagnetic, undecided"}, {"method": "optB88-vdW", "program": "VASP 6.6.1", "values": {"volume": 14.21, "a": 7.876, "c": 7.404}, "minus_measured": {"volume": 0.17, "a": 0.004, "c": 0.078}, "volume_above_measured_percent": 1.2, "magnetic_order": "antiferromagnetic"}, {"method": "PBE+D3", "program": "our DFT code", "caution": "Some of these results are doubtful; see the notes after them.", "values": {"volume": 14.34, "a": 7.904, "c": 7.422}, "minus_measured": {"volume": 0.3, "a": 0.032, "c": 0.096}, "volume_above_measured_percent": 2.1, "magnetic_order": "antiferromagnetic", "vCPU_hours": 1.9, "longest_run": "Our DFT code, PBE+D3 single point (28 atoms, 4×4×4 k-mesh, spin-polarised, light settings): 65 s on 4 vCPUs (Intel Xeon)"}, {"method": "rev-vdW-DF2", "program": "VASP 6.6.1", "values": {"volume": 14.15, "a": 7.872, "c": 7.383}, "minus_measured": {"volume": 0.11, "a": 0.0, "c": 0.057}, "volume_above_measured_percent": 0.8, "magnetic_order": "antiferromagnetic, undecided"}, {"method": "revPBE+D3", "program": "our DFT code", "caution": "Some of these results are doubtful; see the notes after them.", "values": {"volume": 14.16, "a": 7.849, "c": 7.432}, "minus_measured": {"volume": 0.12, "a": -0.023, "c": 0.106}, "volume_above_measured_percent": 0.9, "magnetic_order": "antiferromagnetic", "vCPU_hours": 2.3, "longest_run": "Our DFT code, revPBE+D3 single point (28 atoms, 4×4×4 k-mesh, spin-polarised, light settings): 89 s on 4 vCPUs (Intel Xeon)"}, {"method": "rVV10", "program": "VASP 6.6.1", "values": {"volume": 14.37, "a": 7.898, "c": 7.45}, "minus_measured": {"volume": 0.33, "a": 0.026, "c": 0.124}, "volume_above_measured_percent": 2.4, "magnetic_order": "antiferromagnetic, undecided"}, {"method": "vdW-DF-cx", "program": "VASP 6.6.1", "values": {"volume": 14.01, "a": 7.852, "c": 7.349}, "minus_measured": {"volume": -0.03, "a": -0.02, "c": 0.023}, "volume_above_measured_percent": -0.2, "magnetic_order": "antiferromagnetic, undecided"}, {"method": "vdW-DF2", "program": "VASP 6.6.1", "values": {"volume": 15.38, "a": 8.094, "c": 7.593}, "minus_measured": {"volume": 1.34, "a": 0.222, "c": 0.267}, "volume_above_measured_percent": 9.6, "magnetic_order": "antiferromagnetic"}, {"method": "vdW-DF3-opt2", "program": "VASP 6.6.1", "values": {"volume": 13.99, "a": 7.84, "c": 7.361}, "minus_measured": {"volume": -0.05, "a": -0.032, "c": 0.035}, "volume_above_measured_percent": -0.3, "magnetic_order": "antiferromagnetic, undecided"}], "meta-GGAs": [{"method": "LAK", "program": "VASP 6.6.1", "values": {"volume": 14.44, "a": 7.939, "c": 7.41}, "minus_measured": {"volume": 0.4, "a": 0.067, "c": 0.084}, "volume_above_measured_percent": 2.9, "magnetic_order": "antiferromagnetic"}, {"method": "revTPSS", "program": "VASP 6.6.1", "values": {"volume": 14.71, "a": 8.026, "c": 7.385}, "minus_measured": {"volume": 0.67, "a": 0.154, "c": 0.059}, "volume_above_measured_percent": 4.8, "magnetic_order": "antiferromagnetic"}, {"method": "r²SCAN", "program": "our DFT code", "values": {"volume": 14.32, "a": 7.93, "c": 7.361}, "minus_measured": {"volume": 0.28, "a": 0.058, "c": 0.035}, "volume_above_measured_percent": 2.0, "magnetic_order": "antiferromagnetic", "vCPU_hours": 1.6, "longest_run": "Our DFT code, r²SCAN single point (28 atoms, 5×5×5 k-mesh, spin-polarised): 98 s on 4 vCPUs (Intel Xeon Platinum 8488C)"}, {"method": "r²SCAN", "program": "VASP 6.6.1", "values": {"volume": 14.3, "a": 7.925, "c": 7.36}, "minus_measured": {"volume": 0.26, "a": 0.053, "c": 0.034}, "volume_above_measured_percent": 1.8, "magnetic_order": "antiferromagnetic"}, {"method": "r²SCAN+D3", "program": "our DFT code", "caution": "Some of these results are doubtful; see the notes after them.", "values": {"volume": 13.95, "a": 7.843, "c": 7.332}, "minus_measured": {"volume": -0.09, "a": -0.029, "c": 0.006}, "volume_above_measured_percent": -0.6, "magnetic_order": "antiferromagnetic", "vCPU_hours": 1.9, "longest_run": "Our DFT code, r²SCAN+D3 single point (28 atoms, 3×3×3 k-mesh, spin-polarised, light settings): 63 s on 4 vCPUs (Intel Xeon)"}, {"method": "r²SCAN+D4", "program": "our DFT code", "values": {"volume": 13.93, "a": 7.838, "c": 7.33}, "minus_measured": {"volume": -0.11, "a": -0.034, "c": 0.004}, "volume_above_measured_percent": -0.8, "magnetic_order": "antiferromagnetic", "vCPU_hours": 2.0, "longest_run": "Our DFT code, r²SCAN+D4 single point (28 atoms, 3×3×3 k-mesh, spin-polarised, light settings): 67 s on 4 vCPUs (Intel Xeon)"}, {"method": "r²SCAN+rVV10", "program": "our DFT code", "values": {"volume": 13.78, "a": 7.804, "c": 7.318}, "minus_measured": {"volume": -0.26, "a": -0.068, "c": -0.008}, "volume_above_measured_percent": -1.8, "magnetic_order": "antiferromagnetic", "vCPU_hours": 1.9, "longest_run": "Our DFT code, r²SCAN+rVV10 single point with band energies (28 atoms, 5×5×5 k-mesh, bands at 58 k-points, spin-polarised): 50 s on 16 vCPUs (Intel Xeon)"}], "functionals with a Hubbard U": [{"method": "PBE+U", "program": "our DFT code", "values": {"volume": 15.44, "a": 8.16, "c": 7.5}, "minus_measured": {"volume": 1.4, "a": 0.288, "c": 0.174}, "volume_above_measured_percent": 10.0, "magnetic_order": "antiferromagnetic", "vCPU_hours": 2.1, "longest_run": "Our DFT code, PBE+U single point (56 atoms, 32 k-points, spin-polarised, light settings): 62 s on 16 vCPUs (AMD EPYC)"}, {"method": "r²SCAN+U", "program": "our DFT code", "values": {"volume": 14.38, "a": 7.942, "c": 7.371}, "minus_measured": {"volume": 0.34, "a": 0.07, "c": 0.045}, "volume_above_measured_percent": 2.4, "magnetic_order": "antiferromagnetic", "vCPU_hours": 1.9, "longest_run": "Our DFT code, r²SCAN+U single point with band energies (28 atoms, 5×5×5 k-mesh, bands at 71 k-points, spin-polarised): 57 s on 16 vCPUs (AMD EPYC)"}], "hybrid functionals": [{"method": "B3LYP", "program": "our DFT code", "values": {"volume": 15.43, "a": 8.174, "c": 7.465}, "minus_measured": {"volume": 1.39, "a": 0.302, "c": 0.139}, "volume_above_measured_percent": 9.9, "magnetic_order": "antiferromagnetic", "vCPU_hours": 7.5, "longest_run": "Our DFT code, B3LYP single point with band energies (28 atoms, 3×3×3 k-mesh, bands at 3 k-points, spin-polarised): 2.9 min on 16 vCPUs (Intel Xeon)"}, {"method": "HSE06", "program": "our DFT code", "values": {"volume": 14.76, "a": 8.045, "c": 7.375}, "minus_measured": {"volume": 0.72, "a": 0.173, "c": 0.049}, "volume_above_measured_percent": 5.1, "magnetic_order": "antiferromagnetic", "vCPU_hours": 8.1, "longest_run": "Our DFT code, HSE06 single point with band energies (28 atoms, 3×3×3 k-mesh, bands at 4 k-points, spin-polarised): 2.8 min on 16 vCPUs (Intel Xeon)"}, {"method": "HSE06+D3", "program": "our DFT code", "caution": "Some of these results are doubtful; see the notes after them.", "values": {"volume": 13.88, "a": 7.838, "c": 7.304}, "minus_measured": {"volume": -0.16, "a": -0.034, "c": -0.022}, "volume_above_measured_percent": -1.2, "magnetic_order": "antiferromagnetic", "vCPU_hours": 7.2, "longest_run": "Our DFT code, HSE06 single point with band energies (28 atoms, 3×3×3 k-mesh, bands at 3 k-points, spin-polarised): 2.1 min on 16 vCPUs (Intel Xeon)"}, {"method": "HSEsol", "program": "our DFT code", "values": {"volume": 14.02, "a": 7.894, "c": 7.273}, "minus_measured": {"volume": -0.02, "a": 0.022, "c": -0.053}, "volume_above_measured_percent": -0.2, "magnetic_order": "antiferromagnetic", "vCPU_hours": 18, "longest_run": "Our DFT code, HSEsol relaxation (28 atoms, 3×3×3 k-mesh, spin-polarised, 7 steps): 10 min on 32 vCPUs (AMD EPYC)"}, {"method": "PBE0", "program": "our DFT code", "values": {"volume": 14.73, "a": 8.038, "c": 7.369}, "minus_measured": {"volume": 0.69, "a": 0.166, "c": 0.043}, "volume_above_measured_percent": 4.9, "magnetic_order": "antiferromagnetic", "vCPU_hours": 7.3, "longest_run": "Our DFT code, PBE0 relaxation (28 atoms, 3×3×3 k-mesh, spin-polarised, 6 steps): 2.5 min on 32 vCPUs (AMD EPYC)"}, {"method": "r²SCAN0", "program": "our DFT code", "values": {"volume": 14.12, "a": 7.906, "c": 7.305}, "minus_measured": {"volume": 0.08, "a": 0.034, "c": -0.021}, "volume_above_measured_percent": 0.6, "magnetic_order": "antiferromagnetic", "vCPU_hours": 8.1, "longest_run": "Our DFT code, r²SCAN0 single point with band energies (28 atoms, 3×3×3 k-mesh, bands at 3 k-points, spin-polarised): 3.1 min on 16 vCPUs (AMD EPYC)"}, {"method": "r²SCANh", "program": "our DFT code", "values": {"volume": 14.23, "a": 7.918, "c": 7.34}, "minus_measured": {"volume": 0.19, "a": 0.046, "c": 0.014}, "volume_above_measured_percent": 1.4, "magnetic_order": "antiferromagnetic", "vCPU_hours": 6.0, "longest_run": "Our DFT code, r²SCANh relaxation (28 atoms, 3×3×3 k-mesh, spin-polarised, 5 steps): 1.9 min on 32 vCPUs (AMD EPYC)"}]}, "without_a_value": [{"methods": ["r²SCAN in ABINIT"]}, {"methods": ["SCAN in VASP"], "why": "Our set-up doesn't run it."}, {"methods": ["r²SCAN-L in VASP"], "why": "Our set-up doesn't run it."}, {"methods": ["OFR2 in VASP"], "why": "Our set-up doesn't run it."}], "notes_on_the_results": {"notes_on_several_methods": [{"methods": ["PBE+D3", "revPBE+D3", "r²SCAN+D3", "HSE06+D3"], "note": "D3's coefficients change steeply with this crystal's size, which may have given it a false cell, energy, modulus or magnetic order."}]}}